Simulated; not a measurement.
{"formula": "CuGeO3", "space_group": "Pmma", "property": "magnetic order and moments", "units": {}, "notes": ["The measured volume is a single paper's, mostly at room temperature, and other papers' can differ from it by 1 or 2%.", "The starting structure is a measured one from the Crystallography Open Database, with 10 atoms in the primitive cell.", "The ground states with a U are in r²SCAN+U+rVV10 (U = 3 eV on Cu).", "Each ground state has the lowest of a few collinear magnetic orders, which needn't be the real crystal's.", "A method without structure_from relaxed the crystal itself. Its time sums all of its runs on this crystal, with any search of magnetic orders. A method with structure_from starts from that ground state, whose runs its time leaves out, and so does one with relaxed_again_from, which then relaxes the crystal by its own method. Runs on elements and free atoms, which many crystals share, are mostly left out too. Machines differ, so like runs' times can differ severalfold. K-points are counted before symmetry."], "measured": [{"quantity": "magnetic order", "value": "none", "conditions": "with a spin-Peierls singlet ground state, by magnetic susceptibility, on a single crystal", "source": "Chen et al., Nature Communications, 2021"}], "calculated": {"the local density approximation": [{"method": "LDA, among collinear orders", "program": "dft", "values": {"magnetic order": "antiferromagnetic"}, "volume_above_measured_percent": -5.2, "vCPU_hours": 3.9, "longest_run": "LDA relaxation (40 atoms, 40 k-points, spin-polarised, 14 steps): 4.0 min on 16 vCPUs (Intel Xeon)"}], "GGAs": [{"method": "BLYP, among collinear orders", "program": "dft", "caution": "Some of these results are doubtful; see the notes after them.", "values": {"magnetic order": "antiferromagnetic"}, "volume_above_measured_percent": 58.9, "vCPU_hours": 14, "longest_run": "BLYP relaxation, unconverged (20 atoms, 75 k-points, spin-polarised, 30 steps): 8.3 min on 16 vCPUs (Intel Xeon)", "notes_on_the_results": {"notes": ["Its relaxation moved far from the starting structure, so its bonding may differ from the real crystal's.", "Its layers, chains or molecules are all but unbound in this functional, so its volume probably depends on where the relaxation stopped."]}}, {"method": "PBE, among collinear orders", "program": "dft", "values": {"magnetic order": "antiferromagnetic"}, "volume_above_measured_percent": 17.3, "vCPU_hours": 3.1, "longest_run": "PBE relaxation (20 atoms, 96 k-points, spin-polarised, 16 steps): 3.7 min on 16 vCPUs (Intel Xeon)"}, {"method": "PBEsol, among collinear orders", "program": "dft", "values": {"magnetic order": "antiferromagnetic"}, "volume_above_measured_percent": 2.6, "vCPU_hours": 3.5, "longest_run": "PBEsol relaxation (10 atoms, 324 k-points, spin-polarised, 12 steps): 4.6 min on 16 vCPUs (AMD EPYC)"}, {"method": "revPBE, among collinear orders", "program": "dft", "caution": "Some of these results are doubtful; see the notes after them.", "values": {"magnetic order": "antiferromagnetic"}, "volume_above_measured_percent": 63.5, "vCPU_hours": 6.3, "longest_run": "revPBE relaxation, unconverged (10 atoms, 150 k-points, spin-polarised, 30 steps): 9.0 min on 4 vCPUs (Intel Xeon)", "notes_on_the_results": {"notes": ["Its relaxation moved far from the starting structure, so its bonding may differ from the real crystal's.", "Its layers, chains or molecules are all but unbound in this functional, so its volume probably depends on where the relaxation stopped."]}}, {"method": "RPBE, among collinear orders", "program": "dft", "caution": "Some of these results are doubtful; see the notes after them.", "values": {"magnetic order": "antiferromagnetic"}, "volume_above_measured_percent": 51.9, "vCPU_hours": 4.9, "longest_run": "RPBE relaxation (10 atoms, 150 k-points, spin-polarised, 31 steps): 9.1 min on 4 vCPUs (Intel Xeon)", "notes_on_the_results": {"notes": ["Its relaxation moved far from the starting structure, so its bonding may differ from the real crystal's.", "Its layers, chains or molecules are all but unbound in this functional, so its volume probably depends on where the relaxation stopped."]}}], "GGAs with dispersion forces": [{"method": "PBE+D3, among collinear orders", "program": "dft", "values": {"magnetic order": "antiferromagnetic"}, "volume_above_measured_percent": 2.8, "vCPU_hours": 2.2, "longest_run": "PBE+D3 relaxation (10 atoms, 324 k-points, spin-polarised, 11 steps): 82 s on 16 vCPUs (Intel Xeon)"}, {"method": "revPBE+D3, among collinear orders", "program": "dft", "values": {"magnetic order": "antiferromagnetic"}, "volume_above_measured_percent": 1.2, "vCPU_hours": 1.3, "longest_run": "revPBE+D3 relaxation (10 atoms, 150 k-points, spin-polarised, 12 steps): 2.6 min on 4 vCPUs (Intel Xeon)"}], "meta-GGAs": [{"method": "r²SCAN+D3, among collinear orders", "program": "dft", "values": {"magnetic order": "antiferromagnetic"}, "volume_above_measured_percent": -1.7, "vCPU_hours": 1.7, "longest_run": "r²SCAN+D3 relaxation (20 atoms, 54 k-points, spin-polarised, 10 steps): 1.8 min on 16 vCPUs (Intel Xeon)"}, {"method": "r²SCAN+D4, among collinear orders", "program": "dft", "values": {"magnetic order": "antiferromagnetic"}, "volume_above_measured_percent": -1.5, "vCPU_hours": 1.6, "longest_run": "r²SCAN+D4 relaxation (10 atoms, 150 k-points, spin-polarised, 12 steps): 81 s on 16 vCPUs (Intel Xeon)"}, {"method": "r²SCAN+rVV10, among collinear orders", "program": "dft", "values": {"magnetic order": "antiferromagnetic"}, "volume_above_measured_percent": -2.5, "vCPU_hours": 2.2, "longest_run": "r²SCAN+rVV10 relaxation (10 atoms, 150 k-points, spin-polarised, 12 steps): 1.8 min on 16 vCPUs (Intel Xeon)"}, {"method": "r²SCAN, among collinear orders", "program": "dft", "values": {"magnetic order": "antiferromagnetic"}, "volume_above_measured_percent": 1.4, "vCPU_hours": 1.3, "longest_run": "r²SCAN relaxation (10 atoms, 150 k-points, spin-polarised, 11 steps): 38 s on 16 vCPUs (AMD EPYC)"}], "functionals with a Hubbard U": [{"method": "r²SCAN+U+rVV10, among collinear orders", "program": "dft", "values": {"magnetic order": "antiferromagnetic"}, "volume_above_measured_percent": -2.9, "vCPU_hours": 2.5, "longest_run": "r²SCAN+U+rVV10 single point (20 atoms, 24 k-points, spin-polarised, light settings): 93 s on 4 vCPUs (Intel Xeon)"}], "hybrid functionals": [{"method": "B3LYP, among a few collinear orders from r²SCAN's search", "program": "dft", "qualified_as": {"magnetic order": "undecided"}, "values": {"magnetic order": "antiferromagnetic"}, "volume_above_measured_percent": 18.5, "vCPU_hours": 12, "longest_run": "B3LYP relaxation (20 atoms, 24 k-points, spin-polarised, 12 steps): 18 min on 16 vCPUs (AMD EPYC)"}, {"method": "HSE06+D3, among a few collinear orders from r²SCAN's search", "program": "dft", "values": {"magnetic order": "antiferromagnetic"}, "volume_above_measured_percent": -1.7, "vCPU_hours": 7.5, "longest_run": "HSE06+D3 relaxation (20 atoms, 24 k-points, spin-polarised, 8 steps): 11 min on 16 vCPUs (Intel Xeon)"}, {"method": "HSE06, among a few collinear orders from r²SCAN's search", "program": "dft", "qualified_as": {"magnetic order": "undecided"}, "values": {"magnetic order": "antiferromagnetic"}, "volume_above_measured_percent": 9.8, "vCPU_hours": 9.1, "longest_run": "HSE06 relaxation (20 atoms, 24 k-points, spin-polarised, 12 steps): 13 min on 16 vCPUs (AMD EPYC)"}, {"method": "HSEsol, among a few collinear orders from r²SCAN's search", "program": "dft", "values": {"magnetic order": "antiferromagnetic"}, "volume_above_measured_percent": 0.4, "vCPU_hours": 8.8, "longest_run": "HSEsol relaxation (20 atoms, 24 k-points, spin-polarised, 8 steps): 8.3 min on 16 vCPUs (AMD EPYC)"}, {"method": "PBE0, among a few collinear orders from r²SCAN's search", "program": "dft", "values": {"magnetic order": "antiferromagnetic"}, "volume_above_measured_percent": 9.1, "vCPU_hours": 9.0, "longest_run": "PBE0 relaxation (20 atoms, 24 k-points, spin-polarised, 11 steps): 14 min on 16 vCPUs (AMD EPYC)"}, {"method": "r²SCAN0, among a few collinear orders from r²SCAN's search", "program": "dft", "values": {"magnetic order": "antiferromagnetic"}, "volume_above_measured_percent": -0.2, "vCPU_hours": 6.8, "longest_run": "r²SCAN0 relaxation (20 atoms, 24 k-points, spin-polarised, 8 steps): 9.3 min on 16 vCPUs (AMD EPYC)"}, {"method": "r²SCANh, among a few collinear orders from r²SCAN's search", "program": "dft", "values": {"magnetic order": "antiferromagnetic"}, "volume_above_measured_percent": 0.7, "vCPU_hours": 7.2, "longest_run": "r²SCANh relaxation (20 atoms, 24 k-points, spin-polarised, 9 steps): 9.7 min on 16 vCPUs (AMD EPYC)"}]}}